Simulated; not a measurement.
{"formula": "NaLiHSiB3O8", "space_group": "P2_1/c", "property": "cell", "units": {"volume": "Å³ per atom", "a": "Å", "b": "Å", "c": "Å", "β": "degrees"}, "notes": ["The measured volume is a single paper's, mostly at room temperature, and other papers' can differ from it by 1 or 2%.", "A calculated cell leaves out zero-point and thermal expansion, unless its method names them.", "The starting structure is a measured one from the Crystallography Open Database, with 60 atoms in the primitive cell.", "The measured cell has been carried to the calculated one's setting, which needn't be its paper's.", "A method without structure_from relaxed the crystal itself. Its time sums all of its runs on this crystal, with any search of magnetic orders. A method with structure_from starts from that ground state, whose runs its time leaves out, and so does one with relaxed_again_from, which then relaxes the crystal by its own method. Runs on elements and free atoms, which many crystals share, are mostly left out too. Machines differ, so like runs' times can differ severalfold. K-points are counted before symmetry."], "measured": [{"quantity": "volume", "value": 9.9, "conditions": "at 298 K", "source": "Whitfield et al., Acta Crystallographica B, 2007; COD 2102838"}, {"quantity": "a", "value": 6.762, "conditions": "at 298 K", "source": "Whitfield et al., Acta Crystallographica B, 2007; COD 2102838"}, {"quantity": "b", "value": 13.802, "conditions": "at 298 K", "source": "Whitfield et al., Acta Crystallographica B, 2007; COD 2102838"}, {"quantity": "c", "value": 7.688, "conditions": "at 298 K", "source": "Whitfield et al., Acta Crystallographica B, 2007; COD 2102838"}, {"quantity": "β", "value": 124.09, "conditions": "at 298 K", "source": "Whitfield et al., Acta Crystallographica B, 2007; COD 2102838"}], "calculated": {"the local density approximation": [{"method": "LDA", "program": "our DFT code", "values": {"volume": 9.43, "a": 6.64, "b": 13.655, "c": 7.555, "β": 124.28}, "minus_measured": {"volume": -0.47, "a": -0.122, "b": -0.147, "c": -0.133, "β": 0.19}, "volume_above_measured_percent": -4.8, "vCPU_hours": 0.51, "longest_run": "Our DFT code, LDA single point with band energies (60 atoms, 18 k-points, bands at 54 k-points): 34 s on 16 vCPUs (Intel Xeon)"}], "GGAs": [{"method": "AM05", "program": "VASP 6.6.1", "values": {"volume": 10.14, "a": 6.811, "b": 13.953, "c": 7.772, "β": 124.57}, "minus_measured": {"volume": 0.24, "a": 0.049, "b": 0.151, "c": 0.084, "β": 0.48}, "volume_above_measured_percent": 2.4}, {"method": "BLYP", "program": "our DFT code", "values": {"volume": 10.49, "a": 6.902, "b": 14.054, "c": 7.877, "β": 124.53}, "minus_measured": {"volume": 0.59, "a": 0.14, "b": 0.252, "c": 0.189, "β": 0.44}, "volume_above_measured_percent": 5.9, "vCPU_hours": 0.85, "longest_run": "Our DFT code, BLYP single point (60 atoms, 18 k-points, spin-polarised): 60 s on 16 vCPUs (Intel Xeon)"}, {"method": "PBE", "program": "our DFT code", "values": {"volume": 10.28, "a": 6.843, "b": 13.998, "c": 7.806, "β": 124.45}, "minus_measured": {"volume": 0.38, "a": 0.081, "b": 0.196, "c": 0.118, "β": 0.36}, "volume_above_measured_percent": 3.8, "vCPU_hours": 0.59, "longest_run": "Our DFT code, PBE single point with band energies (60 atoms, 18 k-points, bands at 7 k-points): 29 s on 16 vCPUs (AMD EPYC)"}, {"method": "PBEsol", "program": "our DFT code", "values": {"volume": 9.93, "a": 6.759, "b": 13.871, "c": 7.704, "β": 124.45}, "minus_measured": {"volume": 0.03, "a": -0.003, "b": 0.069, "c": 0.016, "β": 0.36}, "volume_above_measured_percent": 0.2, "vCPU_hours": 0.86, "longest_run": "Our DFT code, PBEsol single point with band energies (60 atoms, 18 k-points, bands at 72 k-points): 90 s on 16 vCPUs (Intel Xeon)"}, {"method": "revPBE", "program": "our DFT code", "values": {"volume": 10.69, "a": 6.933, "b": 14.178, "c": 7.919, "β": 124.52}, "minus_measured": {"volume": 0.79, "a": 0.171, "b": 0.376, "c": 0.231, "β": 0.43}, "volume_above_measured_percent": 7.9, "vCPU_hours": 0.53, "longest_run": "Our DFT code, revPBE single point with band energies (60 atoms, 18 k-points, bands at 55 k-points): 32 s on 16 vCPUs (AMD EPYC)"}, {"method": "RPBE", "program": "our DFT code", "values": {"volume": 10.76, "a": 6.946, "b": 14.207, "c": 7.935, "β": 124.48}, "minus_measured": {"volume": 0.86, "a": 0.184, "b": 0.405, "c": 0.247, "β": 0.39}, "volume_above_measured_percent": 8.6, "vCPU_hours": 0.55, "longest_run": "Our DFT code, RPBE single point with band energies (60 atoms, 18 k-points, bands at 57 k-points): 32 s on 16 vCPUs (Intel Xeon)"}, {"method": "PBEsol, at 300 K with vibrations, on the crystal relaxed again in that", "program": "Our DFT code; the learned potential PET-OMAD; the learned potential PET-MAD; the learned potential PET-OMat", "relaxed_again_from": "r²SCAN", "calculation": "quasi-harmonic phonons", "notes": ["Learned potentials only chose its wavevectors and screened its stability."], "values": {"volume": 10.14}, "details": {"volume": "and 9.93 without them"}, "minus_measured": {"volume": 0.24}, "vCPU_hours": 21, "longest_run": "Our DFT code, PBEsol single point (120 atoms, 8 k-points): 44 s on 16 vCPUs (AMD EPYC)"}], "GGAs with dispersion forces": [{"method": "BEEF-vdW", "program": "VASP 6.6.1", "values": {"volume": 10.26, "a": 6.837, "b": 13.982, "c": 7.786, "β": 124.2}, "minus_measured": {"volume": 0.36, "a": 0.075, "b": 0.18, "c": 0.098, "β": 0.11}, "volume_above_measured_percent": 3.6}, {"method": "optB86b-vdW", "program": "VASP 6.6.1", "values": {"volume": 9.91, "a": 6.746, "b": 13.864, "c": 7.67, "β": 124.04}, "minus_measured": {"volume": 0.01, "a": -0.016, "b": 0.062, "c": -0.018, "β": -0.05}, "volume_above_measured_percent": 0.0}, {"method": "optB88-vdW", "program": "VASP 6.6.1", "values": {"volume": 9.91, "a": 6.753, "b": 13.845, "c": 7.675, "β": 124.05}, "minus_measured": {"volume": 0.01, "a": -0.009, "b": 0.043, "c": -0.013, "β": -0.04}, "volume_above_measured_percent": 0.0}, {"method": "PBE+D3", "program": "our DFT code", "values": {"volume": 9.94, "a": 6.763, "b": 13.859, "c": 7.689, "β": 124.16}, "minus_measured": {"volume": 0.04, "a": 0.001, "b": 0.057, "c": 0.001, "β": 0.07}, "volume_above_measured_percent": 0.3, "vCPU_hours": 0.5, "longest_run": "Our DFT code, PBE+D3 single point with band energies (60 atoms, 18 k-points, bands at 72 k-points): 27 s on 16 vCPUs (AMD EPYC)"}, {"method": "rev-vdW-DF2", "program": "VASP 6.6.1", "values": {"volume": 9.94, "a": 6.755, "b": 13.877, "c": 7.683, "β": 124.11}, "minus_measured": {"volume": 0.04, "a": -0.007, "b": 0.075, "c": -0.005, "β": 0.02}, "volume_above_measured_percent": 0.3}, {"method": "revPBE+D3", "program": "our DFT code", "values": {"volume": 9.97, "a": 6.765, "b": 13.891, "c": 7.681, "β": 124.01}, "minus_measured": {"volume": 0.07, "a": 0.003, "b": 0.089, "c": -0.007, "β": -0.08}, "volume_above_measured_percent": 0.7, "vCPU_hours": 0.48, "longest_run": "Our DFT code, revPBE+D3 single point (60 atoms, 72 k-points): 25 s on 16 vCPUs (AMD EPYC)"}, {"method": "rVV10", "program": "VASP 6.6.1", "values": {"volume": 9.98, "a": 6.769, "b": 13.873, "c": 7.695, "β": 124.07}, "minus_measured": {"volume": 0.08, "a": 0.007, "b": 0.071, "c": 0.007, "β": -0.02}, "volume_above_measured_percent": 0.7}, {"method": "vdW-DF-cx", "program": "VASP 6.6.1", "values": {"volume": 10.0, "a": 6.762, "b": 13.92, "c": 7.698, "β": 124.12}, "minus_measured": {"volume": 0.1, "a": 0.0, "b": 0.118, "c": 0.01, "β": 0.03}, "volume_above_measured_percent": 0.9}, {"method": "vdW-DF2", "program": "VASP 6.6.1", "values": {"volume": 10.25, "a": 6.841, "b": 13.964, "c": 7.783, "β": 124.16}, "minus_measured": {"volume": 0.35, "a": 0.079, "b": 0.162, "c": 0.095, "β": 0.07}, "volume_above_measured_percent": 3.5}, {"method": "vdW-DF3-opt2", "program": "VASP 6.6.1", "values": {"volume": 9.85, "a": 6.734, "b": 13.844, "c": 7.657, "β": 124.07}, "minus_measured": {"volume": -0.05, "a": -0.028, "b": 0.042, "c": -0.031, "β": -0.02}, "volume_above_measured_percent": -0.5}], "meta-GGAs": [{"method": "LAK", "program": "VASP 6.6.1", "values": {"volume": 9.81, "a": 6.737, "b": 13.772, "c": 7.656, "β": 124.07}, "minus_measured": {"volume": -0.09, "a": -0.025, "b": -0.03, "c": -0.032, "β": -0.02}, "volume_above_measured_percent": -1.0}, {"method": "MS2", "program": "VASP 6.6.1", "values": {"volume": 9.85, "a": 6.739, "b": 13.832, "c": 7.663, "β": 124.19}, "minus_measured": {"volume": -0.05, "a": -0.023, "b": 0.03, "c": -0.025, "β": 0.1}, "volume_above_measured_percent": -0.6}, {"method": "r²SCAN", "program": "our DFT code", "values": {"volume": 9.85, "a": 6.743, "b": 13.808, "c": 7.671, "β": 124.17}, "minus_measured": {"volume": -0.05, "a": -0.019, "b": 0.006, "c": -0.017, "β": 0.08}, "volume_above_measured_percent": -0.6, "vCPU_hours": 0.59, "longest_run": "Our DFT code, r²SCAN single point with band energies (60 atoms, 18 k-points, bands at 72 k-points): 29 s on 16 vCPUs (AMD EPYC)"}, {"method": "r²SCAN", "program": "VASP 6.6.1", "values": {"volume": 9.84, "a": 6.74, "b": 13.81, "c": 7.669, "β": 124.19}, "minus_measured": {"volume": -0.06, "a": -0.022, "b": 0.008, "c": -0.019, "β": 0.1}, "volume_above_measured_percent": -0.6}, {"method": "r²SCAN+D3", "program": "our DFT code", "values": {"volume": 9.7, "a": 6.707, "b": 13.744, "c": 7.617, "β": 124.03}, "minus_measured": {"volume": -0.2, "a": -0.055, "b": -0.058, "c": -0.071, "β": -0.06}, "volume_above_measured_percent": -2.1, "vCPU_hours": 0.58, "longest_run": "Our DFT code, r²SCAN+D3 single point with band energies (60 atoms, 18 k-points, bands at 72 k-points): 22 s on 16 vCPUs (AMD EPYC)"}, {"method": "r²SCAN+D4", "program": "our DFT code", "values": {"volume": 9.73, "a": 6.713, "b": 13.75, "c": 7.63, "β": 124.06}, "minus_measured": {"volume": -0.17, "a": -0.049, "b": -0.052, "c": -0.058, "β": -0.03}, "volume_above_measured_percent": -1.8, "vCPU_hours": 0.7, "longest_run": "Our DFT code, r²SCAN+D4 single point (60 atoms, 18 k-points, spin-polarised): 40 s on 16 vCPUs (Intel Xeon)"}, {"method": "r²SCAN+rVV10", "program": "our DFT code", "values": {"volume": 9.68, "a": 6.698, "b": 13.741, "c": 7.608, "β": 123.98}, "minus_measured": {"volume": -0.22, "a": -0.064, "b": -0.061, "c": -0.08, "β": -0.11}, "volume_above_measured_percent": -2.3, "vCPU_hours": 0.78, "longest_run": "Our DFT code, r²SCAN+rVV10 single point (60 atoms, 18 k-points, spin-polarised): 66 s on 16 vCPUs (Intel Xeon)"}, {"method": "SCAN", "program": "VASP 6.6.1", "values": {"volume": 9.75, "a": 6.721, "b": 13.769, "c": 7.642, "β": 124.17}, "minus_measured": {"volume": -0.15, "a": -0.041, "b": -0.033, "c": -0.046, "β": 0.08}, "volume_above_measured_percent": -1.5}, {"method": "r²SCAN, at 300 K with vibrations", "program": "Our DFT code; the learned potential PET-OMAD; the learned potential PET-MAD; the learned potential PET-OMat", "structure_from": "r²SCAN", "calculation": "quasi-harmonic phonons", "notes": ["Learned potentials only chose its wavevectors and screened its stability."], "values": {"volume": 10.05}, "details": {"volume": "and 9.85 without them"}, "minus_measured": {"volume": 0.15}, "vCPU_hours": 26, "longest_run": "Our DFT code, r²SCAN single point (120 atoms, 8 k-points): 68 s on 16 vCPUs (AMD EPYC)"}], "hybrid functionals": [{"method": "B3LYP", "program": "our DFT code", "values": {"volume": 10.15, "a": 6.826, "b": 13.896, "c": 7.786, "β": 124.45}, "minus_measured": {"volume": 0.25, "a": 0.064, "b": 0.094, "c": 0.098, "β": 0.36}, "volume_above_measured_percent": 2.5, "vCPU_hours": 1.4, "longest_run": "Our DFT code, B3LYP relaxation (60 atoms, 6 k-points, 7 steps): 59 s on 16 vCPUs (AMD EPYC)"}, {"method": "HSE06", "program": "our DFT code", "values": {"volume": 9.98, "a": 6.779, "b": 13.852, "c": 7.729, "β": 124.39}, "minus_measured": {"volume": 0.08, "a": 0.017, "b": 0.05, "c": 0.041, "β": 0.3}, "volume_above_measured_percent": 0.8, "vCPU_hours": 1.3, "longest_run": "Our DFT code, HSE06 relaxation (60 atoms, 6 k-points, 7 steps): 62 s on 16 vCPUs (AMD EPYC)"}, {"method": "HSE06+D3", "program": "our DFT code", "values": {"volume": 9.66, "a": 6.7, "b": 13.711, "c": 7.616, "β": 124.11}, "minus_measured": {"volume": -0.24, "a": -0.062, "b": -0.091, "c": -0.072, "β": 0.02}, "volume_above_measured_percent": -2.5, "vCPU_hours": 1.6, "longest_run": "Our DFT code, HSE06+D3 relaxation (60 atoms, 6 k-points, 7 steps): 71 s on 16 vCPUs (AMD EPYC)"}, {"method": "HSEsol", "program": "our DFT code", "values": {"volume": 9.73, "a": 6.718, "b": 13.76, "c": 7.655, "β": 124.38}, "minus_measured": {"volume": -0.17, "a": -0.044, "b": -0.042, "c": -0.033, "β": 0.29}, "volume_above_measured_percent": -1.7, "vCPU_hours": 4.6, "longest_run": "Our DFT code, HSEsol relaxation (60 atoms, 6 k-points, 10 steps): 11 min on 16 vCPUs (AMD EPYC)"}, {"method": "PBE0", "program": "our DFT code", "values": {"volume": 9.97, "a": 6.777, "b": 13.85, "c": 7.726, "β": 124.39}, "minus_measured": {"volume": 0.07, "a": 0.015, "b": 0.048, "c": 0.038, "β": 0.3}, "volume_above_measured_percent": 0.7, "vCPU_hours": 1.7, "longest_run": "Our DFT code, PBE0 relaxation (60 atoms, 6 k-points, 7 steps): 2.6 min on 16 vCPUs (Intel Xeon)"}, {"method": "r²SCAN0", "program": "our DFT code", "values": {"volume": 9.71, "a": 6.715, "b": 13.728, "c": 7.64, "β": 124.18}, "minus_measured": {"volume": -0.19, "a": -0.047, "b": -0.074, "c": -0.048, "β": 0.09}, "volume_above_measured_percent": -1.9, "vCPU_hours": 1.3, "longest_run": "Our DFT code, r²SCAN0 relaxation (60 atoms, 6 k-points, 6 steps): 52 s on 16 vCPUs (AMD EPYC)"}, {"method": "r²SCANh", "program": "our DFT code", "values": {"volume": 9.79, "a": 6.731, "b": 13.775, "c": 7.657, "β": 124.17}, "minus_measured": {"volume": -0.11, "a": -0.031, "b": -0.027, "c": -0.031, "β": 0.08}, "volume_above_measured_percent": -1.1, "vCPU_hours": 1.3, "longest_run": "Our DFT code, r²SCANh single point with band energies (60 atoms, 12 k-points, bands at 1 k-point): 79 s on 16 vCPUs (AMD EPYC)"}]}, "without_a_value": [{"methods": ["revTPSS in VASP"], "why": "Our set-up doesn't run it."}, {"methods": ["OFR2 in VASP"], "why": "Our set-up doesn't run it."}, {"methods": ["AFQMC on the volume, on r²SCAN in our DFT code"], "why": "Our set-up doesn't run it: Its cell has over 168 electrons to be walked, which is too many for the memory that a run is given here."}]}